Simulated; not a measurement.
{"formula": "Nb", "space_group": "Im-3m", "property": "Sommerfeld coefficient", "units": {"Sommerfeld coefficient": "mJ/(mol K²)"}, "notes": ["A measured coefficient includes the enhancement of the electrons' mass by phonons and by spin fluctuations.", "The measured volume is a single paper's, mostly at room temperature, and other papers' can differ from it by 1 or 2%.", "A value from a ground state's bands leaves out spin–orbit coupling.", "The starting structure is a measured one from the Crystallography Open Database, with 1 atom in the primitive cell.", "A method without structure_from relaxed the crystal itself. Its time sums all of its runs on this crystal, with any search of magnetic orders. A method with structure_from starts from that ground state, whose runs its time leaves out, and so does one with relaxed_again_from, which then relaxes the crystal by its own method. Runs on elements and free atoms, which many crystals share, are mostly left out too. Machines differ, so like runs' times can differ severalfold. K-points are counted before symmetry."], "measured": [{"quantity": "Sommerfeld coefficient", "value": 7.6, "conditions": "below 10 K, by thermal relaxation calorimetry, on a single crystal", "source": "Sonier et al., arXiv:cond-mat/0505073, 2005"}], "calculated": {"the local density approximation": [{"method": "LDA's bands alone, averaged over about 0.1 eV", "program": "our DFT code", "values": {"Sommerfeld coefficient": 3.33}, "minus_measured": {"Sommerfeld coefficient": -4.27}, "volume_above_measured_percent": -4.7, "magnetic_order": "none", "vCPU_hours": 0.021, "longest_run": "Our DFT code, LDA relaxation (1 atom, 24×24×24 k-mesh, 4 steps): 4 s on 4 vCPUs (AMD EPYC)"}], "GGAs": [{"method": "AM05's bands alone, averaged over about 0.1 eV", "program": "VASP 6.6.1", "values": {"Sommerfeld coefficient": 3.44}, "minus_measured": {"Sommerfeld coefficient": -4.16}, "volume_above_measured_percent": -2.8, "magnetic_order": "none"}, {"method": "BLYP's bands alone, averaged over about 0.1 eV", "program": "our DFT code", "values": {"Sommerfeld coefficient": 3.86}, "minus_measured": {"Sommerfeld coefficient": -3.74}, "volume_above_measured_percent": 4.7, "magnetic_order": "none", "vCPU_hours": 0.029, "longest_run": "Our DFT code, BLYP single point (1 atom, 15×15×15 k-mesh, spin-polarised, light settings): 5 s on 4 vCPUs (AMD EPYC)"}, {"method": "PBE's bands alone, averaged over about 0.1 eV", "program": "our DFT code", "values": {"Sommerfeld coefficient": 3.57}, "minus_measured": {"Sommerfeld coefficient": -4.03}, "volume_above_measured_percent": 0.8, "magnetic_order": "none", "vCPU_hours": 0.019, "longest_run": "Our DFT code, PBE single point (2 atoms, 2,048 k-points, spin-polarised, light settings): 3 s on 4 vCPUs (AMD EPYC)"}, {"method": "PBEsol's bands alone, averaged over about 0.1 eV", "program": "our DFT code", "values": {"Sommerfeld coefficient": 3.4}, "minus_measured": {"Sommerfeld coefficient": -4.2}, "volume_above_measured_percent": -2.6, "magnetic_order": "none", "vCPU_hours": 0.017, "longest_run": "Our DFT code, PBEsol single point (2 atoms, 2,048 k-points, spin-polarised, light settings): 3 s on 4 vCPUs (AMD EPYC)"}, {"method": "revPBE's bands alone, averaged over about 0.1 eV", "program": "our DFT code", "values": {"Sommerfeld coefficient": 3.63}, "minus_measured": {"Sommerfeld coefficient": -3.97}, "volume_above_measured_percent": 2.1, "magnetic_order": "none", "vCPU_hours": 0.023, "longest_run": "Our DFT code, revPBE single point (1 atom, 15×15×15 k-mesh, spin-polarised, light settings): 4 s on 4 vCPUs (AMD EPYC)"}, {"method": "RPBE's bands alone, averaged over about 0.1 eV", "program": "our DFT code", "values": {"Sommerfeld coefficient": 3.65}, "minus_measured": {"Sommerfeld coefficient": -3.95}, "volume_above_measured_percent": 2.6, "magnetic_order": "none", "vCPU_hours": 0.021, "longest_run": "Our DFT code, RPBE single point (2 atoms, 2,048 k-points, spin-polarised, light settings): 6 s on 4 vCPUs (AMD EPYC)"}], "GGAs with dispersion forces": [{"method": "BEEF-vdW's bands alone, averaged over about 0.1 eV", "program": "VASP 6.6.1", "values": {"Sommerfeld coefficient": 3.7}, "minus_measured": {"Sommerfeld coefficient": -3.9}, "volume_above_measured_percent": 1.4, "magnetic_order": "none"}, {"method": "optB86b-vdW's bands alone, averaged over about 0.1 eV", "program": "VASP 6.6.1", "values": {"Sommerfeld coefficient": 3.58}, "minus_measured": {"Sommerfeld coefficient": -4.02}, "volume_above_measured_percent": -1.0, "magnetic_order": "none"}, {"method": "optB88-vdW's bands alone, averaged over about 0.1 eV", "program": "VASP 6.6.1", "values": {"Sommerfeld coefficient": 3.69}, "minus_measured": {"Sommerfeld coefficient": -3.91}, "volume_above_measured_percent": 0.5, "magnetic_order": "none"}, {"method": "PBE+D3's bands alone, averaged over about 0.1 eV", "program": "our DFT code", "values": {"Sommerfeld coefficient": 3.39}, "minus_measured": {"Sommerfeld coefficient": -4.21}, "volume_above_measured_percent": -3.1, "magnetic_order": "none", "vCPU_hours": 0.02, "longest_run": "Our DFT code, PBE+D3 relaxation (1 atom, 17×17×17 k-mesh, 6 steps): 3 s on 4 vCPUs (AMD EPYC)"}, {"method": "rev-vdW-DF2's bands alone, averaged over about 0.1 eV", "program": "VASP 6.6.1", "values": {"Sommerfeld coefficient": 3.59}, "minus_measured": {"Sommerfeld coefficient": -4.01}, "volume_above_measured_percent": -0.8, "magnetic_order": "none"}, {"method": "revPBE+D3's bands alone, averaged over about 0.1 eV", "program": "our DFT code", "values": {"Sommerfeld coefficient": 3.3}, "minus_measured": {"Sommerfeld coefficient": -4.3}, "volume_above_measured_percent": -5.3, "magnetic_order": "none", "vCPU_hours": 0.032, "longest_run": "Our DFT code, revPBE+D3 relaxation (1 atom, 24×24×24 k-mesh, 4 steps): 11 s on 4 vCPUs (AMD EPYC)"}, {"method": "rVV10's bands alone, averaged over about 0.1 eV", "program": "VASP 6.6.1", "values": {"Sommerfeld coefficient": 3.71}, "minus_measured": {"Sommerfeld coefficient": -3.89}, "volume_above_measured_percent": 3.4, "magnetic_order": "none"}, {"method": "vdW-DF-cx's bands alone, averaged over about 0.1 eV", "program": "VASP 6.6.1", "values": {"Sommerfeld coefficient": 3.5}, "minus_measured": {"Sommerfeld coefficient": -4.1}, "volume_above_measured_percent": -2.1, "magnetic_order": "none"}, {"method": "vdW-DF2's bands alone, averaged over about 0.1 eV", "program": "VASP 6.6.1", "values": {"Sommerfeld coefficient": 4.0}, "minus_measured": {"Sommerfeld coefficient": -3.6}, "volume_above_measured_percent": 7.4, "magnetic_order": "none"}, {"method": "vdW-DF3-opt2's bands alone, averaged over about 0.1 eV", "program": "VASP 6.6.1", "values": {"Sommerfeld coefficient": 3.57}, "minus_measured": {"Sommerfeld coefficient": -4.03}, "volume_above_measured_percent": -1.1, "magnetic_order": "none"}], "meta-GGAs": [{"method": "LAK's bands alone, averaged over about 0.1 eV", "program": "VASP 6.6.1", "values": {"Sommerfeld coefficient": 3.55}, "minus_measured": {"Sommerfeld coefficient": -4.05}, "volume_above_measured_percent": 5.6, "magnetic_order": "none"}, {"method": "MS2's bands alone, averaged over about 0.1 eV", "program": "VASP 6.6.1", "values": {"Sommerfeld coefficient": 3.54}, "minus_measured": {"Sommerfeld coefficient": -4.06}, "volume_above_measured_percent": -0.9, "magnetic_order": "none"}, {"method": "OFR2's bands alone, averaged over about 0.1 eV", "program": "VASP 6.6.1", "values": {"Sommerfeld coefficient": 3.55}, "minus_measured": {"Sommerfeld coefficient": -4.05}, "volume_above_measured_percent": -0.7, "magnetic_order": "none"}, {"method": "revTPSS's bands alone, averaged over about 0.1 eV", "program": "VASP 6.6.1", "values": {"Sommerfeld coefficient": 3.5}, "minus_measured": {"Sommerfeld coefficient": -4.1}, "volume_above_measured_percent": -1.4, "magnetic_order": "none"}, {"method": "r²SCAN's bands alone, averaged over about 0.1 eV", "program": "our DFT code", "values": {"Sommerfeld coefficient": 3.34}, "minus_measured": {"Sommerfeld coefficient": -4.26}, "volume_above_measured_percent": 0.2, "magnetic_order": "none", "vCPU_hours": 0.044, "longest_run": "Our DFT code, r²SCAN single point (2 atoms, 2,048 k-points, spin-polarised, light settings): 11 s on 4 vCPUs (AMD EPYC)"}, {"method": "r²SCAN's bands alone, averaged over about 0.1 eV", "program": "VASP 6.6.1", "values": {"Sommerfeld coefficient": 3.41}, "minus_measured": {"Sommerfeld coefficient": -4.19}, "volume_above_measured_percent": 0.4, "magnetic_order": "none"}, {"method": "r²SCAN+D3's bands alone, averaged over about 0.1 eV", "program": "our DFT code", "values": {"Sommerfeld coefficient": 3.27}, "minus_measured": {"Sommerfeld coefficient": -4.33}, "volume_above_measured_percent": -1.6, "magnetic_order": "none", "vCPU_hours": 0.043, "longest_run": "Our DFT code, r²SCAN+D3 single point (2 atoms, 2,048 k-points, spin-polarised, light settings): 14 s on 4 vCPUs (Intel Xeon)"}, {"method": "r²SCAN+D4's bands alone, averaged over about 0.1 eV", "program": "our DFT code", "values": {"Sommerfeld coefficient": 3.32}, "minus_measured": {"Sommerfeld coefficient": -4.28}, "volume_above_measured_percent": -0.3, "magnetic_order": "none", "vCPU_hours": 0.041, "longest_run": "Our DFT code, r²SCAN+D4 single point (2 atoms, 2,048 k-points, spin-polarised, light settings): 8 s on 4 vCPUs (AMD EPYC)"}, {"method": "r²SCAN+rVV10's bands alone, averaged over about 0.1 eV", "program": "our DFT code", "values": {"Sommerfeld coefficient": 3.3}, "minus_measured": {"Sommerfeld coefficient": -4.3}, "volume_above_measured_percent": -0.6, "magnetic_order": "none", "vCPU_hours": 0.054, "longest_run": "Our DFT code, r²SCAN+rVV10 single point (2 atoms, 1,458 k-points, spin-polarised, light settings): 12 s on 4 vCPUs (AMD EPYC)"}, {"method": "SCAN's bands alone, averaged over about 0.1 eV", "program": "VASP 6.6.1", "values": {"Sommerfeld coefficient": 3.47}, "minus_measured": {"Sommerfeld coefficient": -4.13}, "volume_above_measured_percent": -0.3, "magnetic_order": "none"}]}}